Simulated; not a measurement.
{"formula": "TiBr4", "space_group": "Pa-3", "property": "cell", "units": {"volume": "Å³ per atom", "a": "Å"}, "notes": ["The measured volume is a single paper's, mostly at room temperature, and other papers' can differ from it by 1 or 2%.", "A calculated cell leaves out zero-point and thermal expansion, unless its method names them.", "The starting structure is a measured one from the Crystallography Open Database, with 40 atoms in the primitive cell.", "A method without structure_from relaxed the crystal itself. Its time sums all of its runs on this crystal, with any search of magnetic orders. A method with structure_from starts from that ground state, whose runs its time leaves out, and so does one with relaxed_again_from, which then relaxes the crystal by its own method. Runs on elements and free atoms, which many crystals share, are mostly left out too. Machines differ, so like runs' times can differ severalfold. K-points are counted before symmetry."], "notes_on_several_methods": [{"methods": ["MACE-MPA-0 (a learned potential that was trained on PBE), at its own relaxed structure and not DFT's", "PET-MAD (a learned potential that was trained on r²SCAN), at its own relaxed structure and not DFT's", "PET-OMat (a learned potential that was trained on PBE), at its own relaxed structure and not DFT's", "PET-OMATPES (a learned potential that was trained on r²SCAN), at its own relaxed structure and not DFT's"], "note": "If its parts are held together only weakly, the volume can be far off, since the energy then changes little with the gaps between them and no potential has dispersion."}], "caution": "Some of these results are doubtful; see the notes after them.", "measured": [{"quantity": "volume", "value": 35.67, "conditions": "at an unlisted temperature", "source": "Zhurnal Neorganicheskoi Khimii 35, 882, 1990; COD 1535632"}, {"quantity": "a", "value": 11.258, "conditions": "at an unlisted temperature", "source": "Zhurnal Neorganicheskoi Khimii 35, 882, 1990; COD 1535632"}], "calculated": {"learned potentials": [{"method": "MACE-MPA-0 (a learned potential that was trained on PBE), at its own relaxed structure and not DFT's", "program": "UPET 0.3.1; MACE 0.3.16; ASE 3.30", "calculation": "a look by learned potentials", "values": {"volume": 51.06}, "minus_measured": {"volume": 15.39}, "vCPU_hours": 0.63, "longest_run": "The learned potentials MACE-MPA-0, PET-MAD, PET-OMat and PET-OMATPES, relaxation in each (40 atoms): 80 s on 4 vCPUs (AMD EPYC)", "time_is_shared_with": ["PET-MAD", "PET-OMATPES", "PET-OMat"]}, {"method": "PET-MAD (a learned potential that was trained on r²SCAN), at its own relaxed structure and not DFT's", "program": "UPET 0.3.1; MACE 0.3.16; ASE 3.30", "calculation": "a look by learned potentials", "values": {"volume": 37.45}, "minus_measured": {"volume": 1.78}, "vCPU_hours": 0.63, "longest_run": "The learned potentials MACE-MPA-0, PET-MAD, PET-OMat and PET-OMATPES, relaxation in each (40 atoms): 80 s on 4 vCPUs (AMD EPYC)", "time_is_shared_with": ["PET-OMATPES", "PET-OMat", "MACE-MPA-0"]}, {"method": "PET-OMat (a learned potential that was trained on PBE), at its own relaxed structure and not DFT's", "program": "UPET 0.3.1; MACE 0.3.16; ASE 3.30", "calculation": "a look by learned potentials", "values": {"volume": 47.49}, "minus_measured": {"volume": 11.82}, "vCPU_hours": 0.63, "longest_run": "The learned potentials MACE-MPA-0, PET-MAD, PET-OMat and PET-OMATPES, relaxation in each (40 atoms): 80 s on 4 vCPUs (AMD EPYC)", "time_is_shared_with": ["PET-MAD", "PET-OMATPES", "MACE-MPA-0"]}, {"method": "PET-OMATPES (a learned potential that was trained on r²SCAN), at its own relaxed structure and not DFT's", "program": "UPET 0.3.1; MACE 0.3.16; ASE 3.30", "calculation": "a look by learned potentials", "values": {"volume": 37.6}, "minus_measured": {"volume": 1.93}, "vCPU_hours": 0.63, "longest_run": "The learned potentials MACE-MPA-0, PET-MAD, PET-OMat and PET-OMATPES, relaxation in each (40 atoms): 80 s on 4 vCPUs (AMD EPYC)", "time_is_shared_with": ["PET-MAD", "PET-OMat", "MACE-MPA-0"]}], "the local density approximation": [{"method": "LDA", "program": "our DFT code", "values": {"volume": 30.73, "a": 10.712}, "minus_measured": {"volume": -4.94, "a": -0.546}, "volume_above_measured_percent": -13.9, "vCPU_hours": 0.21, "longest_run": "Our DFT code, LDA single point (40 atoms, 2×2×2 k-mesh, spin-polarised): 23 s on 4 vCPUs (AMD EPYC)"}], "GGAs": [{"method": "BLYP", "program": "our DFT code", "caution": "Some of these results are doubtful; see the notes after them.", "values": {"volume": 219.51}, "minus_measured": {"volume": 183.84}, "volume_above_measured_percent": 515.4, "vCPU_hours": 2.1, "longest_run": "Our DFT code, BLYP relaxation (40 atoms, 2×2×2 k-mesh, 25 steps): 5.0 min on 16 vCPUs (Intel Xeon)"}, {"method": "PBE", "program": "VASP 6.6.1", "caution": "Some of these results are doubtful; see the notes after them.", "values": {"volume": 48.69, "a": 12.488}, "minus_measured": {"volume": 13.02, "a": 1.23}, "volume_above_measured_percent": 36.5}, {"method": "PBE", "program": "our DFT code", "caution": "Some of these results are doubtful; see the notes after them.", "values": {"volume": 48.71, "a": 12.489}, "minus_measured": {"volume": 13.04, "a": 1.231}, "volume_above_measured_percent": 36.5, "vCPU_hours": 0.41, "longest_run": "Our DFT code, PBE relaxation (40 atoms, 2×2×2 k-mesh, 8 steps): 40 s on 16 vCPUs (Intel Xeon)"}, {"method": "PBEsol", "program": "our DFT code", "values": {"volume": 37.05, "a": 11.401}, "minus_measured": {"volume": 1.38, "a": 0.143}, "volume_above_measured_percent": 3.8, "vCPU_hours": 0.21, "longest_run": "Our DFT code, PBEsol single point (40 atoms, 2×2×2 k-mesh, spin-polarised): 24 s on 4 vCPUs (AMD EPYC)"}, {"method": "PBEsol", "program": "VASP 6.6.1", "values": {"volume": 36.9, "a": 11.386}, "minus_measured": {"volume": 1.23, "a": 0.128}, "volume_above_measured_percent": 3.4}, {"method": "revPBE", "program": "our DFT code", "caution": "Some of these results are doubtful; see the notes after them.", "values": {"volume": 77.66, "a": 14.591}, "minus_measured": {"volume": 41.99, "a": 3.333}, "volume_above_measured_percent": 117.7, "vCPU_hours": 0.43, "longest_run": "Our DFT code, revPBE relaxation (40 atoms, 2×2×2 k-mesh, 14 steps): 34 s on 16 vCPUs (AMD EPYC)"}, {"method": "RPBE", "program": "our DFT code", "caution": "Some of these results are doubtful; see the notes after them.", "values": {"volume": 61.55, "a": 13.503}, "minus_measured": {"volume": 25.88, "a": 2.245}, "volume_above_measured_percent": 72.5, "vCPU_hours": 0.33, "longest_run": "Our DFT code, RPBE relaxation (40 atoms, 2×2×2 k-mesh, 9 steps): 25 s on 16 vCPUs (AMD EPYC)"}], "GGAs with dispersion forces": [{"method": "BEEF-vdW", "program": "VASP 6.6.1", "values": {"volume": 41.67, "a": 11.857}, "minus_measured": {"volume": 6.0, "a": 0.599}, "volume_above_measured_percent": 16.8}, {"method": "optB86b-vdW", "program": "VASP 6.6.1", "values": {"volume": 34.24, "a": 11.106}, "minus_measured": {"volume": -1.43, "a": -0.152}, "volume_above_measured_percent": -4.0}, {"method": "optB88-vdW", "program": "VASP 6.6.1", "values": {"volume": 34.34, "a": 11.117}, "minus_measured": {"volume": -1.33, "a": -0.141}, "volume_above_measured_percent": -3.7}, {"method": "PBE+D3", "program": "our DFT code", "values": {"volume": 34.51, "a": 11.135}, "minus_measured": {"volume": -1.16, "a": -0.123}, "volume_above_measured_percent": -3.2, "vCPU_hours": 0.21, "longest_run": "Our DFT code, PBE+D3 single point (40 atoms, 2×2×2 k-mesh, spin-polarised): 23 s on 4 vCPUs (AMD EPYC)"}, {"method": "rev-vdW-DF2", "program": "VASP 6.6.1", "values": {"volume": 34.53, "a": 11.137}, "minus_measured": {"volume": -1.14, "a": -0.121}, "volume_above_measured_percent": -3.2}, {"method": "revPBE+D3", "program": "our DFT code", "values": {"volume": 33.36, "a": 11.009}, "minus_measured": {"volume": -2.31, "a": -0.249}, "volume_above_measured_percent": -6.5, "vCPU_hours": 0.33, "longest_run": "Our DFT code, revPBE+D3 relaxation (40 atoms, 2×2×2 k-mesh, 6 steps): 31 s on 16 vCPUs (Intel Xeon)"}, {"method": "rVV10", "program": "VASP 6.6.1", "values": {"volume": 33.76, "a": 11.053}, "minus_measured": {"volume": -1.91, "a": -0.205}, "volume_above_measured_percent": -5.4}, {"method": "vdW-DF-cx", "program": "VASP 6.6.1", "values": {"volume": 35.61, "a": 11.252}, "minus_measured": {"volume": -0.06, "a": -0.006}, "volume_above_measured_percent": -0.2}, {"method": "vdW-DF2", "program": "VASP 6.6.1", "values": {"volume": 37.58, "a": 11.456}, "minus_measured": {"volume": 1.91, "a": 0.198}, "volume_above_measured_percent": 5.4}, {"method": "vdW-DF3-opt2", "program": "VASP 6.6.1", "values": {"volume": 33.5, "a": 11.025}, "minus_measured": {"volume": -2.17, "a": -0.233}, "volume_above_measured_percent": -6.1}], "meta-GGAs": [{"method": "LAK", "program": "VASP 6.6.1", "values": {"volume": 35.07, "a": 11.194}, "minus_measured": {"volume": -0.6, "a": -0.064}, "volume_above_measured_percent": -1.7}, {"method": "MS2", "program": "VASP 6.6.1", "values": {"volume": 40.17, "a": 11.713}, "minus_measured": {"volume": 4.5, "a": 0.455}, "volume_above_measured_percent": 12.6}, {"method": "OFR2", "program": "VASP 6.6.1", "values": {"volume": 34.42, "a": 11.125}, "minus_measured": {"volume": -1.25, "a": -0.133}, "volume_above_measured_percent": -3.5}, {"method": "r²SCAN", "program": "our DFT code", "values": {"volume": 37.87, "a": 11.484}, "minus_measured": {"volume": 2.2, "a": 0.226}, "volume_above_measured_percent": 6.2, "vCPU_hours": 0.44, "longest_run": "Our DFT code, r²SCAN single point (40 atoms, 2×2×2 k-mesh, spin-polarised): 38 s on 16 vCPUs (Intel Xeon)"}, {"method": "r²SCAN", "program": "VASP 6.6.1", "values": {"volume": 37.8, "a": 11.478}, "minus_measured": {"volume": 2.13, "a": 0.22}, "volume_above_measured_percent": 6.0}, {"method": "r²SCAN", "program": "ABINIT 10.8.3", "values": {"volume": 38.86, "a": 11.584}, "minus_measured": {"volume": 3.19, "a": 0.326}, "volume_above_measured_percent": 8.9}, {"method": "r²SCAN+D3", "program": "our DFT code", "values": {"volume": 34.77, "a": 11.162}, "minus_measured": {"volume": -0.9, "a": -0.096}, "volume_above_measured_percent": -2.5, "vCPU_hours": 0.35, "longest_run": "Our DFT code, r²SCAN+D3 relaxation (40 atoms, 2×2×2 k-mesh, 6 steps): 35 s on 16 vCPUs (Intel Xeon)"}, {"method": "r²SCAN+D4", "program": "our DFT code", "values": {"volume": 35.42, "a": 11.231}, "minus_measured": {"volume": -0.25, "a": -0.027}, "volume_above_measured_percent": -0.7, "vCPU_hours": 0.24, "longest_run": "Our DFT code, r²SCAN+D4 single point with band energies (40 atoms, 2×2×2 k-mesh, bands at 18 k-points): 17 s on 16 vCPUs (AMD EPYC)"}, {"method": "r²SCAN+rVV10", "program": "our DFT code", "values": {"volume": 34.0, "a": 11.079}, "minus_measured": {"volume": -1.67, "a": -0.179}, "volume_above_measured_percent": -4.7, "vCPU_hours": 0.52, "longest_run": "Our DFT code, r²SCAN+rVV10 single point (40 atoms, 2×2×2 k-mesh, spin-polarised): 38 s on 16 vCPUs (Intel Xeon)"}, {"method": "r²SCAN-L", "program": "VASP 6.6.1", "values": {"volume": 36.71, "a": 11.366}, "minus_measured": {"volume": 1.04, "a": 0.108}, "volume_above_measured_percent": 2.9}, {"method": "SCAN", "program": "VASP 6.6.1", "values": {"volume": 36.49, "a": 11.344}, "minus_measured": {"volume": 0.82, "a": 0.086}, "volume_above_measured_percent": 2.3}], "hybrid functionals": [{"method": "B3LYP", "program": "our DFT code", "caution": "Some of these results are doubtful; see the notes after them.", "values": {"volume": 176.34}, "minus_measured": {"volume": 140.67}, "volume_above_measured_percent": 394.3, "vCPU_hours": 4.6, "longest_run": "Our DFT code, B3LYP relaxation (40 atoms, 4 k-points, 19 steps): 5.8 min on 32 vCPUs (AMD EPYC)"}, {"method": "HSE06", "program": "our DFT code", "caution": "Some of these results are doubtful; see the notes after them.", "values": {"volume": 47.37, "a": 12.374}, "minus_measured": {"volume": 11.7, "a": 1.116}, "volume_above_measured_percent": 32.8, "vCPU_hours": 1.6, "longest_run": "Our DFT code, HSE06 relaxation (40 atoms, 4 k-points, 7 steps): 77 s on 32 vCPUs (AMD EPYC)"}, {"method": "HSE06", "program": "VASP 6.6.1", "caution": "Some of these results are doubtful; see the notes after them.", "values": {"volume": 46.74, "a": 12.319}, "minus_measured": {"volume": 11.07, "a": 1.061}, "volume_above_measured_percent": 31.0}, {"method": "HSE06+D3", "program": "our DFT code", "values": {"volume": 33.35, "a": 11.008}, "minus_measured": {"volume": -2.32, "a": -0.25}, "volume_above_measured_percent": -6.5, "vCPU_hours": 1.1, "longest_run": "Our DFT code, r²SCAN+rVV10 single point (40 atoms, 2×2×2 k-mesh, spin-polarised): 38 s on 16 vCPUs (Intel Xeon)"}, {"method": "HSEsol", "program": "our DFT code", "values": {"volume": 38.0, "a": 11.498}, "minus_measured": {"volume": 2.33, "a": 0.24}, "volume_above_measured_percent": 6.5, "vCPU_hours": 3.3, "longest_run": "Our DFT code, HSEsol relaxation (40 atoms, 4 k-points, 4 steps): 3.8 min on 32 vCPUs (AMD EPYC)"}, {"method": "PBE0", "program": "our DFT code", "caution": "Some of these results are doubtful; see the notes after them.", "values": {"volume": 47.63, "a": 12.397}, "minus_measured": {"volume": 11.96, "a": 1.139}, "volume_above_measured_percent": 33.5, "vCPU_hours": 1.6, "longest_run": "Our DFT code, PBE0 relaxation (40 atoms, 4 k-points, 7 steps): 83 s on 32 vCPUs (AMD EPYC)"}, {"method": "r²SCAN0", "program": "our DFT code", "values": {"volume": 37.97, "a": 11.495}, "minus_measured": {"volume": 2.3, "a": 0.237}, "volume_above_measured_percent": 6.4, "vCPU_hours": 1.2, "longest_run": "Our DFT code, r²SCAN0 relaxation (40 atoms, 4 k-points, 3 steps): 72 s on 32 vCPUs (Intel Xeon)"}, {"method": "r²SCANh", "program": "our DFT code", "values": {"volume": 37.9, "a": 11.488}, "minus_measured": {"volume": 2.23, "a": 0.23}, "volume_above_measured_percent": 6.3, "vCPU_hours": 1.0, "longest_run": "Our DFT code, r²SCANh relaxation (40 atoms, 4 k-points, 3 steps): 58 s on 32 vCPUs (AMD EPYC)"}]}, "without_a_value": [{"methods": ["AM05 in VASP", "revTPSS in VASP"], "why": "It gave no result. It was stopped before it finished."}], "notes_on_the_results": {"notes_on_several_methods": [{"methods": ["BLYP", "revPBE", "RPBE", "B3LYP"], "note": "Its relaxation moved far from the starting structure, so its bonding may differ from the real crystal's."}, {"methods": ["BLYP", "PBE", "revPBE", "RPBE", "B3LYP", "HSE06", "PBE0"], "note": "Its layers, chains or molecules are all but unbound in this functional, so its volume probably depends on where the relaxation stopped."}]}}